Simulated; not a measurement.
{"formula": "InSb", "space_group": "F-43m", "property": "formation and cohesive energy", "units": {"formation energy": "eV per atom", "cohesive energy": "eV per atom"}, "notes": ["A measured enthalpy of formation is usually for about 298 K, and from the elements in their standard states. It includes zero-point motion and the heat that the compound and its elements take up from 0 K, which a calculated formation energy leaves out.", "A measured cohesive energy includes spin–orbit coupling, which usually lowers it, and which matters only with heavier elements. Zero-point motion, which a calculated one leaves out, lowers it too, unless that has been taken out.", "The measured volume is a single paper's, mostly at room temperature, and other papers' can differ from it by 1 or 2%.", "The starting structure is a measured one from the Crystallography Open Database, with 2 atoms in the primitive cell.", "A method without structure_from relaxed the crystal itself. Its time sums all of its runs on this crystal, with any search of magnetic orders. A method with structure_from starts from that ground state, whose runs its time leaves out, and so does one with relaxed_again_from, which then relaxes the crystal by its own method. Runs on elements and free atoms, which many crystals share, are mostly left out too. Machines differ, so like runs' times can differ severalfold. K-points are counted before symmetry."], "measured": [{"quantity": "enthalpy of formation", "value": -0.158, "conditions": "at room temperature, taken here to be of the form with space group F-43m", "source": "quoted by Buckeridge et al., arXiv:1907.13063, 2019"}, {"quantity": "cohesive energy", "value": 2.81, "conditions": "with the zero-point energy taken out", "source": "quoted by Jana and Śmiga, arXiv:2611.38481, 2026"}], "calculated": {"learned potentials": [{"method": "MACE-MPA-0 (a learned potential that was trained on PBE), at its own relaxed structure and not DFT's", "program": "UPET 0.3.1; MACE 0.3.16; ASE 3.30", "values": {"formation energy": -0.117}, "minus_measured": {"formation energy": 0.041}, "vCPU_hours": 0.36, "longest_run": "The learned potentials MACE-MPA-0, PET-MAD, PET-OMat and PET-OMATPES, relaxation in each (16 atoms): 37 s on 4 vCPUs (Intel Xeon)", "time_is_shared_with": ["PET-MAD", "PET-OMATPES", "PET-OMat"]}, {"method": "PET-MAD (a learned potential that was trained on r²SCAN), at its own relaxed structure and not DFT's", "program": "UPET 0.3.1; MACE 0.3.16; ASE 3.30", "values": {"formation energy": -0.239}, "minus_measured": {"formation energy": -0.081}, "vCPU_hours": 0.36, "longest_run": "The learned potentials MACE-MPA-0, PET-MAD, PET-OMat and PET-OMATPES, relaxation in each (16 atoms): 37 s on 4 vCPUs (Intel Xeon)", "time_is_shared_with": ["PET-OMATPES", "PET-OMat", "MACE-MPA-0"]}, {"method": "PET-OMat (a learned potential that was trained on PBE), at its own relaxed structure and not DFT's", "program": "UPET 0.3.1; MACE 0.3.16; ASE 3.30", "values": {"formation energy": -0.113}, "minus_measured": {"formation energy": 0.045}, "vCPU_hours": 0.36, "longest_run": "The learned potentials MACE-MPA-0, PET-MAD, PET-OMat and PET-OMATPES, relaxation in each (16 atoms): 37 s on 4 vCPUs (Intel Xeon)", "time_is_shared_with": ["PET-MAD", "PET-OMATPES", "MACE-MPA-0"]}, {"method": "PET-OMATPES (a learned potential that was trained on r²SCAN), at its own relaxed structure and not DFT's", "program": "UPET 0.3.1; MACE 0.3.16; ASE 3.30", "values": {"formation energy": -0.258}, "minus_measured": {"formation energy": -0.1}, "vCPU_hours": 0.36, "longest_run": "The learned potentials MACE-MPA-0, PET-MAD, PET-OMat and PET-OMATPES, relaxation in each (16 atoms): 37 s on 4 vCPUs (Intel Xeon)", "time_is_shared_with": ["PET-MAD", "PET-OMat", "MACE-MPA-0"]}], "the local density approximation": [{"method": "LDA", "program": "our DFT code", "notes": ["Its PAW files were made for PBE, and in tests two programs' LDA formation energies typically differed by 0.01 eV per atom, and by 0.02 in oxides."], "values": {"formation energy": -0.087}, "minus_measured": {"formation energy": 0.071}, "volume_above_measured_percent": -1.3, "vCPU_hours": 0.036, "longest_run": "Our DFT code, LDA relaxation (2 atoms, 11×11×11 k-mesh, 4 steps): 10 s on 4 vCPUs (Intel Xeon)"}], "GGAs": [{"method": "AM05", "program": "VASP 6.6.1", "values": {"formation energy": -0.096}, "minus_measured": {"formation energy": 0.062}, "volume_above_measured_percent": 2.8}, {"method": "BLYP", "program": "our DFT code", "values": {"formation energy": -0.206}, "minus_measured": {"formation energy": -0.048}, "volume_above_measured_percent": 14.9, "vCPU_hours": 0.048, "longest_run": "Our DFT code, BLYP relaxation (2 atoms, 11×11×11 k-mesh, 5 steps): 13 s on 4 vCPUs (Intel Xeon)"}, {"method": "PBE", "program": "VASP 6.6.1", "values": {"formation energy": -0.122}, "minus_measured": {"formation energy": 0.036}, "volume_above_measured_percent": 7.4}, {"method": "PBE", "program": "our DFT code", "values": {"formation energy": -0.125}, "minus_measured": {"formation energy": 0.033}, "volume_above_measured_percent": 7.4, "vCPU_hours": 0.041, "longest_run": "Our DFT code, PBE relaxation (2 atoms, 11×11×11 k-mesh, 5 steps): 11 s on 4 vCPUs (Intel Xeon)"}, {"method": "PBEsol", "program": "our DFT code", "values": {"formation energy": -0.078}, "minus_measured": {"formation energy": 0.08}, "volume_above_measured_percent": 1.9, "vCPU_hours": 0.051, "longest_run": "Our DFT code, PBEsol relaxation (2 atoms, 15×15×15 k-mesh, 4 steps): 20 s on 4 vCPUs (Intel Xeon)"}, {"method": "PBEsol", "program": "VASP 6.6.1", "values": {"formation energy": -0.074}, "minus_measured": {"formation energy": 0.084}, "volume_above_measured_percent": 1.9}, {"method": "revPBE", "program": "our DFT code", "values": {"formation energy": -0.149}, "minus_measured": {"formation energy": 0.009}, "volume_above_measured_percent": 10.3, "vCPU_hours": 0.046, "longest_run": "Our DFT code, revPBE relaxation (2 atoms, 11×11×11 k-mesh, 5 steps): 13 s on 4 vCPUs (Intel Xeon)"}, {"method": "RPBE", "program": "our DFT code", "values": {"formation energy": -0.16}, "minus_measured": {"formation energy": -0.002}, "volume_above_measured_percent": 11.5, "vCPU_hours": 0.057, "longest_run": "Our DFT code, RPBE relaxation (2 atoms, 11×11×11 k-mesh, 5 steps): 14 s on 4 vCPUs (Intel Xeon)"}], "GGAs with dispersion forces": [{"method": "BEEF-vdW", "program": "VASP 6.6.1", "values": {"formation energy": -0.12}, "minus_measured": {"formation energy": 0.038}, "volume_above_measured_percent": 10.4}, {"method": "optB86b-vdW", "program": "VASP 6.6.1", "values": {"formation energy": -0.066}, "minus_measured": {"formation energy": 0.092}, "volume_above_measured_percent": 4.3}, {"method": "optB88-vdW", "program": "VASP 6.6.1", "values": {"formation energy": -0.097}, "minus_measured": {"formation energy": 0.061}, "volume_above_measured_percent": 6.3}, {"method": "PBE+D3", "program": "our DFT code", "values": {"formation energy": -0.044}, "minus_measured": {"formation energy": 0.114}, "volume_above_measured_percent": 3.1, "vCPU_hours": 0.037, "longest_run": "Our DFT code, PBE+D3 relaxation (2 atoms, 11×11×11 k-mesh, 4 steps): 8 s on 4 vCPUs (Intel Xeon)"}, {"method": "rev-vdW-DF2", "program": "VASP 6.6.1", "values": {"formation energy": -0.076}, "minus_measured": {"formation energy": 0.082}, "volume_above_measured_percent": 5.1}, {"method": "revPBE+D3", "program": "our DFT code", "values": {"formation energy": 0.007}, "minus_measured": {"formation energy": 0.165}, "volume_above_measured_percent": 1.9, "vCPU_hours": 0.053, "longest_run": "Our DFT code, revPBE+D3 relaxation (2 atoms, 15×15×15 k-mesh, 4 steps): 19 s on 4 vCPUs (Intel Xeon)"}, {"method": "rVV10", "program": "VASP 6.6.1", "values": {"formation energy": -0.079}, "minus_measured": {"formation energy": 0.079}, "volume_above_measured_percent": 8.6}, {"method": "vdW-DF-cx", "program": "VASP 6.6.1", "values": {"formation energy": -0.046}, "minus_measured": {"formation energy": 0.112}, "volume_above_measured_percent": 2.7}, {"method": "vdW-DF2", "program": "VASP 6.6.1", "values": {"formation energy": -0.137}, "minus_measured": {"formation energy": 0.021}, "volume_above_measured_percent": 17.8}, {"method": "vdW-DF3-opt2", "program": "VASP 6.6.1", "values": {"formation energy": -0.072}, "minus_measured": {"formation energy": 0.086}, "volume_above_measured_percent": 4.4}, {"method": "BEEF-vdW, with its ensemble's spread", "program": "VASP 6.6.1", "relaxed_again_from": "r²SCAN+rVV10", "uncertainty_of_the_calculation": {"formation energy": 0.05}, "values": {"formation energy": -0.12}, "minus_measured": {"formation energy": 0.038}}], "meta-GGAs": [{"method": "LAK", "program": "VASP 6.6.1", "values": {"formation energy": -0.339}, "minus_measured": {"formation energy": -0.181}, "volume_above_measured_percent": 11.2}, {"method": "MS2", "program": "VASP 6.6.1", "values": {"formation energy": -0.087}, "minus_measured": {"formation energy": 0.071}, "volume_above_measured_percent": 2.2}, {"method": "revTPSS", "program": "VASP 6.6.1", "notes": ["In our tests this functional took one or more elements, which it isn't run on, to energies that seem too low by over 0.1 eV per atom. A compound could do the same."], "values": {"formation energy": -0.043}, "minus_measured": {"formation energy": 0.115}, "volume_above_measured_percent": 2.9}, {"method": "r²SCAN", "program": "our DFT code", "values": {"formation energy": -0.249, "cohesive energy": 2.72}, "minus_measured": {"formation energy": -0.091, "cohesive energy": -0.09}, "volume_above_measured_percent": 3.7, "vCPU_hours": 0.061, "longest_run": "Our DFT code, r²SCAN relaxation (2 atoms, 11×11×11 k-mesh, 4 steps): 13 s on 4 vCPUs (Intel Xeon)"}, {"method": "r²SCAN", "program": "VASP 6.6.1", "values": {"formation energy": -0.248, "cohesive energy": 2.71}, "minus_measured": {"formation energy": -0.09, "cohesive energy": -0.1}, "volume_above_measured_percent": 3.8}, {"method": "r²SCAN", "program": "ABINIT 10.8.3", "values": {"formation energy": -0.251}, "minus_measured": {"formation energy": -0.093}, "volume_above_measured_percent": 3.6}, {"method": "r²SCAN+D3", "program": "our DFT code", "values": {"formation energy": -0.213}, "minus_measured": {"formation energy": -0.055}, "volume_above_measured_percent": 2.0, "vCPU_hours": 0.032, "longest_run": "Our DFT code, r²SCAN+D3 relaxation (2 atoms, 11×11×11 k-mesh, 4 steps): 13 s on 4 vCPUs (Intel Xeon)"}, {"method": "r²SCAN+D4", "program": "our DFT code", "values": {"formation energy": -0.225}, "minus_measured": {"formation energy": -0.067}, "volume_above_measured_percent": 2.5, "vCPU_hours": 0.044, "longest_run": "Our DFT code, r²SCAN+D4 relaxation (2 atoms, 11×11×11 k-mesh, 4 steps): 13 s on 4 vCPUs (Intel Xeon)"}, {"method": "r²SCAN+rVV10", "program": "our DFT code", "values": {"formation energy": -0.201, "cohesive energy": 2.92}, "minus_measured": {"formation energy": -0.043, "cohesive energy": 0.11}, "volume_above_measured_percent": 2.0, "vCPU_hours": 0.056, "longest_run": "Our DFT code, r²SCAN+rVV10 relaxation (2 atoms, 11×11×11 k-mesh, 4 steps): 19 s on 4 vCPUs (Intel Xeon)"}, {"method": "SCAN", "program": "VASP 6.6.1", "values": {"formation energy": -0.178}, "minus_measured": {"formation energy": -0.02}, "volume_above_measured_percent": 2.4}, {"method": "r²SCAN+rVV10, corrected for spin–orbit coupling", "program": "our DFT code", "structure_from": "r²SCAN+rVV10", "spin_orbit_shift_from": {"formation energy": "r²SCAN+rVV10+SOC in our DFT code", "cohesive energy": "r²SCAN+rVV10+SOC in our DFT code"}, "values": {"formation energy": -0.204}, "minus_measured": {"formation energy": -0.046}, "vCPU_hours": 0.022, "longest_run": "Our DFT code, r²SCAN+rVV10+SOC single point with band energies (2 atoms, 6×6×6 k-mesh, bands at 7 k-points): 20 s on 4 vCPUs (Intel Xeon)"}, {"method": "r²SCAN, corrected for spin–orbit coupling", "program": "our DFT code", "structure_from": "r²SCAN", "spin_orbit_shift_from": {"formation energy": "r²SCAN+SOC in our DFT code", "cohesive energy": "r²SCAN+SOC in our DFT code"}, "values": {"formation energy": -0.252}, "minus_measured": {"formation energy": -0.094}, "vCPU_hours": 0.031, "longest_run": "Our DFT code, r²SCAN+SOC single point with density of states (2 atoms, 2,000 k-points): 16 s on 4 vCPUs (Intel Xeon)"}], "hybrid functionals": [{"method": "HSE06", "program": "our DFT code", "values": {"formation energy": -0.227}, "minus_measured": {"formation energy": -0.069}, "volume_above_measured_percent": 3.2, "vCPU_hours": 0.66, "longest_run": "Our DFT code, HSE06 relaxation (2 atoms, 9×9×9 k-mesh, 4 steps): 94 s on 16 vCPUs (Intel Xeon)"}, {"method": "HSE06", "program": "VASP 6.6.1", "values": {"formation energy": -0.232}, "minus_measured": {"formation energy": -0.074}, "volume_above_measured_percent": 3.2}, {"method": "HSE06+D3", "program": "our DFT code", "values": {"formation energy": -0.124}, "minus_measured": {"formation energy": 0.034}, "volume_above_measured_percent": -1.5, "vCPU_hours": 0.38, "longest_run": "Our DFT code, HSE06+D3 relaxation (2 atoms, 5×5×5 k-mesh, 4 steps): 69 s on 16 vCPUs (Intel Xeon)"}, {"method": "HSEsol", "program": "our DFT code", "values": {"formation energy": -0.202}, "minus_measured": {"formation energy": -0.044}, "volume_above_measured_percent": -0.2, "vCPU_hours": 1.6, "longest_run": "Our DFT code, HSEsol relaxation (2 atoms, 9×9×9 k-mesh, 5 steps): 5.6 min on 16 vCPUs (Intel Xeon)"}, {"method": "PBE0", "program": "our DFT code", "values": {"formation energy": -0.252}, "minus_measured": {"formation energy": -0.094}, "volume_above_measured_percent": 2.8, "vCPU_hours": 1.2, "longest_run": "Our DFT code, PBE0 relaxation (2 atoms, 9×9×9 k-mesh, 4 steps): 3.9 min on 16 vCPUs (Intel Xeon)"}, {"method": "r²SCAN0", "program": "our DFT code", "values": {"formation energy": -0.346}, "minus_measured": {"formation energy": -0.188}, "volume_above_measured_percent": 1.1, "vCPU_hours": 0.69, "longest_run": "Our DFT code, r²SCAN0 relaxation (2 atoms, 9×9×9 k-mesh, 5 steps): 2.3 min on 16 vCPUs (Intel Xeon)"}, {"method": "r²SCANh", "program": "our DFT code", "values": {"formation energy": -0.286}, "minus_measured": {"formation energy": -0.128}, "volume_above_measured_percent": 2.6, "vCPU_hours": 0.57, "longest_run": "Our DFT code, r²SCANh relaxation (2 atoms, 9×9×9 k-mesh, 4 steps): 1.7 min on 16 vCPUs (Intel Xeon)"}, {"method": "HSE06, corrected for spin–orbit coupling", "program": "our DFT code", "structure_from": "HSE06", "spin_orbit_shift_from": {"formation energy": "r²SCAN+SOC in our DFT code"}, "values": {"formation energy": -0.229}, "minus_measured": {"formation energy": -0.071}, "vCPU_hours": 0.16, "longest_run": "Our DFT code, HSE06+SOC single point (2 atoms, 6×6×6 k-mesh): 29 s on 16 vCPUs (Intel Xeon)"}], "the RPA": [{"method": "RPA", "program": "VASP 6.6.1", "structure_from": "r²SCAN+rVV10", "uncertainty_of_the_calculation": {"formation energy": 0.03, "cohesive energy": 0.07}, "notes": ["The RPA's orbitals, r²SCAN's and not PBEsol's, were chosen here partly because they matched measured energies and volumes slightly better, in tests that may have included this crystal."], "values": {"formation energy": -0.16, "cohesive energy": 2.77}, "minus_measured": {"formation energy": 0.0, "cohesive energy": -0.04}}], "quantum Monte Carlo and coupled clusters": [{"method": "AFQMC", "program": "Our DFT code; VASP 6.6.1", "structure_from": "r²SCAN+rVV10", "uncertainty_of_the_calculation": {"cohesive energy": 0.12}, "notes": ["Our DFT code calculated the energy by auxiliary-field quantum Monte Carlo (AFQMC) for the structure that r²SCAN+rVV10 relaxed, in a supercell of 8 atoms at one k-point, with a basis made from PBEsol's orbitals. VASP carried it to the infinite crystal by the random-phase approximation (RPA) on Hartree–Fock orbitals."], "values": {"cohesive energy": 2.91}, "minus_measured": {"cohesive energy": 0.1}}]}, "without_a_value": [{"methods": ["B3LYP in our DFT code"], "why": "It ran, and gave no value of this that we count. Its report says: Elemental Sb couldn't be calculated in B3LYP, so there is no formation energy."}, {"methods": ["r²SCAN-L in VASP"], "why": "Our set-up doesn't run it."}, {"methods": ["OFR2 in VASP"], "why": "Our set-up doesn't run it."}, {"methods": ["diffusion Monte Carlo on cohesion, using Quantum ESPRESSO 7.5 only for DFT steps"], "why": "It gave no result. The calculation failed on InSb in F-43m. It has almost no gap in LDA, whose orbitals this tool takes, and the tool is set up only for a clear one."}], "notes_on_the_results": {"notes_on_several_methods": [{"methods": ["PBE+D3", "revPBE+D3", "rVV10", "r²SCAN+D3", "r²SCAN+D4", "HSE06+D3"], "note": "Its formation energy is from fcc In (space group Fm-3m, not its usual form) and rhombohedral Sb (space group R-3m)."}]}}